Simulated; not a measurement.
{"formula": "Te", "space_group": "P3_121", "property": "cell", "units": {"volume": "Å³ per atom", "a": "Å", "c": "Å"}, "notes": ["The measured volume is a single paper's, mostly at room temperature, and other papers' can differ from it by 1 or 2%.", "A calculated cell leaves out zero-point and thermal expansion, unless its method names them.", "The starting structure is a measured one from the Crystallography Open Database, with 3 atoms in the primitive cell.", "A method without structure_from relaxed the crystal itself. Its time sums all of its runs on this crystal, with any search of magnetic orders. A method with structure_from starts from that ground state, whose runs its time leaves out, and so does one with relaxed_again_from, which then relaxes the crystal by its own method. Runs on elements and free atoms, which many crystals share, are mostly left out too. Machines differ, so like runs' times can differ severalfold. K-points are counted before symmetry."], "measured": [{"quantity": "volume", "value": 34.0, "conditions": "at an unlisted temperature", "source": "Cherin and Unger, Acta Crystallographica 23, 670, 1967; COD 2310839"}, {"quantity": "a", "value": 4.457, "conditions": "at an unlisted temperature", "source": "Cherin and Unger, Acta Crystallographica 23, 670, 1967; COD 2310839"}, {"quantity": "c", "value": 5.929, "conditions": "at an unlisted temperature", "source": "Cherin and Unger, Acta Crystallographica 23, 670, 1967; COD 2310839"}], "calculated": {"the local density approximation": [{"method": "LDA", "program": "our DFT code", "values": {"volume": 31.26, "a": 4.275, "c": 5.926}, "minus_measured": {"volume": -2.74, "a": -0.182, "c": -0.003}, "volume_above_measured_percent": -8.1, "vCPU_hours": 0.069, "longest_run": "Our DFT code, LDA single point with band energies (3 atoms, 288 k-points, bands at 888 k-points): 22 s on 4 vCPUs (Intel Xeon)"}], "GGAs": [{"method": "AM05", "program": "VASP 6.6.1", "values": {"volume": 32.55, "a": 4.357, "c": 5.94}, "minus_measured": {"volume": -1.45, "a": -0.1, "c": 0.011}, "volume_above_measured_percent": -4.3}, {"method": "BLYP", "program": "our DFT code", "caution": "Some of these results are doubtful; see the notes after them.", "values": {"volume": 46.77, "a": 5.234, "c": 5.914}, "minus_measured": {"volume": 12.77, "a": 0.777, "c": -0.015}, "volume_above_measured_percent": 37.6, "vCPU_hours": 0.071, "longest_run": "Our DFT code, BLYP relaxation (3 atoms, 336 k-points, 8 steps): 13 s on 4 vCPUs (Intel Xeon)", "notes_on_the_results": {"notes": ["Its layers, chains or molecules are all but unbound in this functional, so its volume probably depends on where the relaxation stopped."]}}, {"method": "PBE", "program": "VASP 6.6.1", "values": {"volume": 34.98, "a": 4.51, "c": 5.958}, "minus_measured": {"volume": 0.98, "a": 0.053, "c": 0.029}, "volume_above_measured_percent": 2.9}, {"method": "PBE", "program": "our DFT code", "values": {"volume": 35.09, "a": 4.517, "c": 5.958}, "minus_measured": {"volume": 1.09, "a": 0.06, "c": 0.029}, "volume_above_measured_percent": 3.2, "vCPU_hours": 0.05, "longest_run": "Our DFT code, PBE relaxation (3 atoms, 448 k-points, 5 steps): 9 s on 4 vCPUs (Intel Xeon)"}, {"method": "PBEsol", "program": "our DFT code", "values": {"volume": 31.99, "a": 4.314, "c": 5.955}, "minus_measured": {"volume": -2.01, "a": -0.143, "c": 0.026}, "volume_above_measured_percent": -5.9, "vCPU_hours": 0.077, "longest_run": "Our DFT code, PBEsol single point with band energies (3 atoms, 288 k-points, bands at 888 k-points): 26 s on 4 vCPUs (Intel Xeon)"}, {"method": "PBEsol", "program": "VASP 6.6.1", "values": {"volume": 31.97, "a": 4.311, "c": 5.958}, "minus_measured": {"volume": -2.03, "a": -0.146, "c": 0.029}, "volume_above_measured_percent": -6.0}, {"method": "revPBE", "program": "our DFT code", "values": {"volume": 38.26, "a": 4.733, "c": 5.916}, "minus_measured": {"volume": 4.26, "a": 0.276, "c": -0.013}, "volume_above_measured_percent": 12.5, "vCPU_hours": 0.052, "longest_run": "Our DFT code, revPBE relaxation (3 atoms, 240 k-points, 9 steps): 9 s on 4 vCPUs (Intel Xeon)"}, {"method": "RPBE", "program": "our DFT code", "caution": "Some of these results are doubtful; see the notes after them.", "values": {"volume": 71.51, "a": 6.556, "c": 5.763}, "minus_measured": {"volume": 37.51, "a": 2.099, "c": -0.166}, "volume_above_measured_percent": 110.3, "vCPU_hours": 0.062, "longest_run": "Our DFT code, RPBE relaxation (3 atoms, 240 k-points, 17 steps): 21 s on 4 vCPUs (Intel Xeon)", "notes_on_the_results": {"notes": ["Its relaxation moved far from the starting structure, so its bonding may differ from the real crystal's.", "Its layers, chains or molecules are all but unbound in this functional, so its volume probably depends on where the relaxation stopped."]}}], "GGAs with dispersion forces": [{"method": "optB86b-vdW", "program": "VASP 6.6.1", "values": {"volume": 33.55, "a": 4.407, "c": 5.983}, "minus_measured": {"volume": -0.45, "a": -0.05, "c": 0.054}, "volume_above_measured_percent": -1.3}, {"method": "optB88-vdW", "program": "VASP 6.6.1", "values": {"volume": 34.97, "a": 4.5, "c": 5.981}, "minus_measured": {"volume": 0.97, "a": 0.043, "c": 0.052}, "volume_above_measured_percent": 2.9}, {"method": "PBE+D3", "program": "our DFT code", "values": {"volume": 32.04, "a": 4.312, "c": 5.971}, "minus_measured": {"volume": -1.96, "a": -0.145, "c": 0.042}, "volume_above_measured_percent": -5.8, "vCPU_hours": 0.066, "longest_run": "Our DFT code, PBE+D3 single point with band energies (3 atoms, 288 k-points, bands at 888 k-points): 18 s on 4 vCPUs (AMD EPYC)"}, {"method": "rev-vdW-DF2", "program": "VASP 6.6.1", "values": {"volume": 33.97, "a": 4.436, "c": 5.98}, "minus_measured": {"volume": -0.03, "a": -0.021, "c": 0.051}, "volume_above_measured_percent": -0.1}, {"method": "revPBE+D3", "program": "our DFT code", "values": {"volume": 30.95, "a": 4.237, "c": 5.972}, "minus_measured": {"volume": -3.05, "a": -0.22, "c": 0.043}, "volume_above_measured_percent": -9.0, "vCPU_hours": 0.072, "longest_run": "Our DFT code, revPBE+D3 single point with band energies (3 atoms, 288 k-points, bands at 888 k-points): 23 s on 4 vCPUs (Intel Xeon)"}, {"method": "rVV10", "program": "VASP 6.6.1", "values": {"volume": 35.72, "a": 4.529, "c": 6.032}, "minus_measured": {"volume": 1.72, "a": 0.072, "c": 0.103}, "volume_above_measured_percent": 5.1}, {"method": "vdW-DF-cx", "program": "VASP 6.6.1", "values": {"volume": 32.34, "a": 4.321, "c": 6.002}, "minus_measured": {"volume": -1.66, "a": -0.136, "c": 0.073}, "volume_above_measured_percent": -4.9}, {"method": "vdW-DF2", "program": "VASP 6.6.1", "values": {"volume": 42.31, "a": 4.926, "c": 6.041}, "minus_measured": {"volume": 8.31, "a": 0.469, "c": 0.112}, "volume_above_measured_percent": 24.4}, {"method": "vdW-DF3-opt2", "program": "VASP 6.6.1", "values": {"volume": 33.7, "a": 4.417, "c": 5.985}, "minus_measured": {"volume": -0.3, "a": -0.04, "c": 0.056}, "volume_above_measured_percent": -0.9}], "meta-GGAs": [{"method": "LAK", "program": "VASP 6.6.1", "values": {"volume": 42.36, "a": 5.012, "c": 5.843}, "minus_measured": {"volume": 8.36, "a": 0.555, "c": -0.086}, "volume_above_measured_percent": 24.6}, {"method": "MS2", "program": "VASP 6.6.1", "values": {"volume": 32.63, "a": 4.354, "c": 5.961}, "minus_measured": {"volume": -1.37, "a": -0.103, "c": 0.032}, "volume_above_measured_percent": -4.0}, {"method": "OFR2", "program": "VASP 6.6.1", "values": {"volume": 33.07, "a": 4.396, "c": 5.926}, "minus_measured": {"volume": -0.93, "a": -0.061, "c": -0.003}, "volume_above_measured_percent": -2.7}, {"method": "revTPSS", "program": "VASP 6.6.1", "values": {"volume": 33.86, "a": 4.414, "c": 6.021}, "minus_measured": {"volume": -0.14, "a": -0.043, "c": 0.092}, "volume_above_measured_percent": -0.4}, {"method": "r²SCAN", "program": "our DFT code", "values": {"volume": 36.42, "a": 4.622, "c": 5.906}, "minus_measured": {"volume": 2.42, "a": 0.165, "c": -0.023}, "volume_above_measured_percent": 7.1, "vCPU_hours": 0.09, "longest_run": "Our DFT code, r²SCAN single point with band energies (3 atoms, 288 k-points, bands at 133 k-points): 17 s on 4 vCPUs (Intel Xeon)"}, {"method": "r²SCAN", "program": "VASP 6.6.1", "values": {"volume": 36.2, "a": 4.606, "c": 5.911}, "minus_measured": {"volume": 2.2, "a": 0.149, "c": -0.018}, "volume_above_measured_percent": 6.5}, {"method": "r²SCAN", "program": "ABINIT 10.8.3", "values": {"volume": 35.45, "a": 4.552, "c": 5.927}, "minus_measured": {"volume": 1.45, "a": 0.095, "c": -0.002}, "volume_above_measured_percent": 4.3}, {"method": "r²SCAN+D3", "program": "our DFT code", "values": {"volume": 34.36, "a": 4.479, "c": 5.932}, "minus_measured": {"volume": 0.36, "a": 0.022, "c": 0.003}, "volume_above_measured_percent": 1.1, "vCPU_hours": 0.057, "longest_run": "Our DFT code, r²SCAN+D3 relaxation (3 atoms, 240 k-points, 9 steps): 11 s on 4 vCPUs (Intel Xeon)"}, {"method": "r²SCAN+D4", "program": "our DFT code", "values": {"volume": 34.85, "a": 4.512, "c": 5.929}, "minus_measured": {"volume": 0.85, "a": 0.055, "c": 0.0}, "volume_above_measured_percent": 2.5, "vCPU_hours": 0.059, "longest_run": "Our DFT code, r²SCAN+D4 single point with band energies (3 atoms, 288 k-points, bands at 133 k-points): 13 s on 4 vCPUs (Intel Xeon 6975P-C)"}, {"method": "r²SCAN+rVV10", "program": "our DFT code", "values": {"volume": 34.25, "a": 4.466, "c": 5.949}, "minus_measured": {"volume": 0.25, "a": 0.009, "c": 0.02}, "volume_above_measured_percent": 0.7, "vCPU_hours": 0.077, "longest_run": "Our DFT code, r²SCAN+rVV10 relaxation (3 atoms, 525 k-points, 4 steps): 14 s on 4 vCPUs (Intel Xeon 6975P-C)"}, {"method": "r²SCAN-L", "program": "VASP 6.6.1", "values": {"volume": 36.88, "a": 4.657, "c": 5.89}, "minus_measured": {"volume": 2.88, "a": 0.2, "c": -0.039}, "volume_above_measured_percent": 8.5}, {"method": "SCAN", "program": "VASP 6.6.1", "values": {"volume": 33.66, "a": 4.434, "c": 5.932}, "minus_measured": {"volume": -0.34, "a": -0.023, "c": 0.003}, "volume_above_measured_percent": -1.0}], "hybrid functionals": [{"method": "B3LYP", "program": "our DFT code", "caution": "Some of these results are doubtful; see the notes after them.", "values": {"volume": 49.32, "a": 5.454, "c": 5.743}, "minus_measured": {"volume": 15.32, "a": 0.997, "c": -0.186}, "volume_above_measured_percent": 45.1, "vCPU_hours": 0.42, "longest_run": "Our DFT code, B3LYP relaxation (3 atoms, 100 k-points, 10 steps): 40 s on 16 vCPUs (AMD EPYC)", "notes_on_the_results": {"notes": ["Its relaxation moved far from the starting structure, so its bonding may differ from the real crystal's.", "Its layers, chains or molecules are all but unbound in this functional, so its volume probably depends on where the relaxation stopped."]}}, {"method": "HSE06", "program": "our DFT code", "values": {"volume": 36.51, "a": 4.667, "c": 5.806}, "minus_measured": {"volume": 2.51, "a": 0.21, "c": -0.123}, "volume_above_measured_percent": 7.4, "vCPU_hours": 0.25, "longest_run": "Our DFT code, HSE06 relaxation (3 atoms, 100 k-points, 7 steps): 18 s on 16 vCPUs (Intel Xeon)"}, {"method": "HSE06", "program": "VASP 6.6.1", "values": {"volume": 35.79, "a": 4.616, "c": 5.818}, "minus_measured": {"volume": 1.79, "a": 0.159, "c": -0.111}, "volume_above_measured_percent": 5.3}, {"method": "HSE06+D3", "program": "our DFT code", "values": {"volume": 31.63, "a": 4.311, "c": 5.896}, "minus_measured": {"volume": -2.37, "a": -0.146, "c": -0.033}, "volume_above_measured_percent": -7.0, "vCPU_hours": 0.55, "longest_run": "Our DFT code, HSE06 single point with band energies (3 atoms, 240 k-points, bands at 5 k-points): 69 s on 16 vCPUs (Intel Xeon)"}, {"method": "HSEsol", "program": "our DFT code", "values": {"volume": 33.51, "a": 4.451, "c": 5.859}, "minus_measured": {"volume": -0.49, "a": -0.006, "c": -0.07}, "volume_above_measured_percent": -1.5, "vCPU_hours": 0.86, "longest_run": "Our DFT code, HSEsol relaxation (3 atoms, 144 k-points, 8 steps): 82 s on 16 vCPUs (AMD EPYC)"}, {"method": "PBE0", "program": "our DFT code", "values": {"volume": 37.35, "a": 4.736, "c": 5.769}, "minus_measured": {"volume": 3.35, "a": 0.279, "c": -0.16}, "volume_above_measured_percent": 9.9, "vCPU_hours": 0.34, "longest_run": "Our DFT code, PBE0 single point (3 atoms, 144 k-points): 26 s on 16 vCPUs (Intel Xeon)"}, {"method": "r²SCAN0", "program": "our DFT code", "values": {"volume": 38.55, "a": 4.826, "c": 5.733}, "minus_measured": {"volume": 4.55, "a": 0.369, "c": -0.196}, "volume_above_measured_percent": 13.4, "vCPU_hours": 0.26, "longest_run": "Our DFT code, r²SCAN0 relaxation (3 atoms, 100 k-points, 7 steps): 26 s on 16 vCPUs (AMD EPYC)"}, {"method": "r²SCANh", "program": "our DFT code", "values": {"volume": 37.39, "a": 4.712, "c": 5.834}, "minus_measured": {"volume": 3.39, "a": 0.255, "c": -0.095}, "volume_above_measured_percent": 10.0, "vCPU_hours": 0.29, "longest_run": "Our DFT code, r²SCANh single point (3 atoms, 144 k-points): 19 s on 16 vCPUs (Intel Xeon)"}]}, "notes_on_the_results": {"notes_on_several_methods": [{"methods": ["optB86b-vdW", "optB88-vdW", "rev-vdW-DF2", "vdW-DF2", "vdW-DF3-opt2"], "note": "These runs have the PAW file Te_sv_GW, which has Te's 4s, 4p and 4d shells in the valence, though most of our runs in VASP freeze those."}]}}